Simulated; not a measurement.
{"formula": "CuCrO2", "space_group": "R-3m", "property": "cell", "units": {"volume": "Å³ per atom", "a": "Å", "c": "Å"}, "notes": ["The measured volume is a single paper's, mostly at room temperature, and other papers' can differ from it by 1 or 2%.", "A calculated cell leaves out zero-point and thermal expansion, unless its method names them.", "The starting structure is a measured one from the Crystallography Open Database, with 4 atoms in the primitive cell.", "The ground states with a U are in r²SCAN+U (U = 1 eV on Cr) and PBE+U (U = 2.8 eV on Cr).", "Each ground state has the lowest of a few collinear magnetic orders, which needn't be the real crystal's.", "A method without structure_from relaxed the crystal itself. Its time sums all of its runs on this crystal, with any search of magnetic orders. A method with structure_from starts from that ground state, whose runs its time leaves out, and so does one with relaxed_again_from, which then relaxes the crystal by its own method. Runs on elements and free atoms, which many crystals share, are mostly left out too. Machines differ, so like runs' times can differ severalfold. K-points are counted before symmetry."], "measured": [{"quantity": "volume", "value": 10.91, "conditions": "at an unlisted temperature", "source": "Zeitschrift für Kristallographie 211, 482, 1996; COD 8104066"}, {"quantity": "a", "value": 2.973, "conditions": "at an unlisted temperature", "source": "Zeitschrift für Kristallographie 211, 482, 1996; COD 8104066"}, {"quantity": "c", "value": 17.1, "conditions": "at an unlisted temperature", "source": "Zeitschrift für Kristallographie 211, 482, 1996; COD 8104066"}], "calculated": {"the local density approximation": [{"method": "LDA", "program": "our DFT code", "values": {"volume": 9.85, "a": 2.808, "c": 17.308}, "minus_measured": {"volume": -1.06, "a": -0.165, "c": 0.208}, "volume_above_measured_percent": -9.7, "magnetic_order": "antiferromagnetic", "vCPU_hours": 1.9, "longest_run": "Our DFT code, LDA relaxation (16 atoms, 120 k-points, spin-polarised, 11 steps): 2.4 min on 16 vCPUs (Intel Xeon)"}], "GGAs": [{"method": "AM05", "program": "VASP 6.6.1", "values": {"volume": 10.48, "a": 2.898, "c": 17.284}, "minus_measured": {"volume": -0.43, "a": -0.075, "c": 0.184}, "volume_above_measured_percent": -3.9, "magnetic_order": "antiferromagnetic"}, {"method": "BLYP", "program": "our DFT code", "values": {"volume": 11.5, "a": 3.029, "c": 17.377}, "minus_measured": {"volume": 0.59, "a": 0.056, "c": 0.277}, "volume_above_measured_percent": 5.5, "magnetic_order": "antiferromagnetic", "vCPU_hours": 0.6, "longest_run": "Our DFT code, BLYP single point with band energies (16 atoms, 216 k-points, bands at 58 k-points, spin-polarised): 28 s on 16 vCPUs (Intel Xeon)"}, {"method": "PBE", "program": "our DFT code", "values": {"volume": 11.03, "a": 2.97, "c": 17.324}, "minus_measured": {"volume": 0.12, "a": -0.003, "c": 0.224}, "volume_above_measured_percent": 1.1, "magnetic_order": "antiferromagnetic", "vCPU_hours": 0.83, "longest_run": "Our DFT code, PBE relaxation (16 atoms, 60 k-points, spin-polarised, 7 steps): 46 s on 16 vCPUs (AMD EPYC)"}, {"method": "PBEsol", "program": "our DFT code", "values": {"volume": 10.44, "a": 2.895, "c": 17.256}, "minus_measured": {"volume": -0.47, "a": -0.078, "c": 0.156}, "volume_above_measured_percent": -4.3, "magnetic_order": "antiferromagnetic", "vCPU_hours": 1.1, "longest_run": "Our DFT code, PBEsol relaxation (16 atoms, 60 k-points, spin-polarised, 8 steps): 54 s on 16 vCPUs (AMD EPYC)"}, {"method": "revPBE", "program": "our DFT code", "values": {"volume": 11.32, "a": 3.004, "c": 17.39}, "minus_measured": {"volume": 0.41, "a": 0.031, "c": 0.29}, "volume_above_measured_percent": 3.8, "magnetic_order": "antiferromagnetic", "vCPU_hours": 0.75, "longest_run": "Our DFT code, revPBE single point with band energies (16 atoms, 216 k-points, bands at 125 k-points, spin-polarised): 41 s on 16 vCPUs (Intel Xeon)"}, {"method": "RPBE", "program": "our DFT code", "values": {"volume": 11.43, "a": 3.016, "c": 17.417}, "minus_measured": {"volume": 0.52, "a": 0.043, "c": 0.317}, "volume_above_measured_percent": 4.8, "magnetic_order": "antiferromagnetic", "vCPU_hours": 1.0, "longest_run": "Our DFT code, RPBE single point with band energies (16 atoms, 216 k-points, bands at 125 k-points, spin-polarised): 86 s on 16 vCPUs (AMD EPYC)"}, {"method": "PBEsol, at 300 K with vibrations, on the crystal relaxed again in that", "program": "Our DFT code; the learned potential PET-OMat", "relaxed_again_from": "r²SCAN+U", "calculation": "quasi-harmonic phonons", "magnetic_order_of_its_ground_state": "antiferromagnetic", "notes": ["Learned potentials only chose its wavevectors and screened its stability."], "values": {"volume": 10.57}, "details": {"volume": "and 10.47 without them"}, "minus_measured": {"volume": -0.34}, "vCPU_hours": 23, "longest_run": "Our DFT code, PBEsol single point (24 atoms, 96 k-points, spin-polarised): 2.2 min on 16 vCPUs (Intel Xeon)"}], "GGAs with dispersion forces": [{"method": "BEEF-vdW", "program": "VASP 6.6.1", "values": {"volume": 11.35, "a": 3.01, "c": 17.365}, "minus_measured": {"volume": 0.44, "a": 0.037, "c": 0.265}, "volume_above_measured_percent": 4.1, "magnetic_order": "antiferromagnetic"}, {"method": "optB86b-vdW", "program": "VASP 6.6.1", "values": {"volume": 10.76, "a": 2.931, "c": 17.351}, "minus_measured": {"volume": -0.15, "a": -0.042, "c": 0.251}, "volume_above_measured_percent": -1.4, "magnetic_order": "antiferromagnetic"}, {"method": "optB88-vdW", "program": "VASP 6.6.1", "values": {"volume": 10.94, "a": 2.956, "c": 17.349}, "minus_measured": {"volume": 0.03, "a": -0.017, "c": 0.249}, "volume_above_measured_percent": 0.3, "magnetic_order": "antiferromagnetic"}, {"method": "PBE+D3", "program": "our DFT code", "values": {"volume": 10.72, "a": 2.927, "c": 17.34}, "minus_measured": {"volume": -0.19, "a": -0.046, "c": 0.24}, "volume_above_measured_percent": -1.7, "magnetic_order": "antiferromagnetic", "vCPU_hours": 1.5, "longest_run": "Our DFT code, PBE+D3 relaxation (16 atoms, 60 k-points, spin-polarised, 7 steps): 65 s on 16 vCPUs (AMD EPYC)"}, {"method": "rev-vdW-DF2", "program": "VASP 6.6.1", "values": {"volume": 10.8, "a": 2.938, "c": 17.343}, "minus_measured": {"volume": -0.11, "a": -0.035, "c": 0.243}, "volume_above_measured_percent": -1.0, "magnetic_order": "antiferromagnetic"}, {"method": "revPBE+D3", "program": "our DFT code", "values": {"volume": 10.7, "a": 2.918, "c": 17.415}, "minus_measured": {"volume": -0.21, "a": -0.055, "c": 0.315}, "volume_above_measured_percent": -1.9, "magnetic_order": "antiferromagnetic", "vCPU_hours": 0.54, "longest_run": "Our DFT code, revPBE+D3 single point with band energies (16 atoms, 400 k-points, bands at 117 k-points, spin-polarised): 29 s on 16 vCPUs (AMD EPYC)"}, {"method": "rVV10", "program": "VASP 6.6.1", "values": {"volume": 11.18, "a": 2.982, "c": 17.424}, "minus_measured": {"volume": 0.27, "a": 0.009, "c": 0.324}, "volume_above_measured_percent": 2.5, "magnetic_order": "antiferromagnetic"}, {"method": "vdW-DF-cx", "program": "VASP 6.6.1", "values": {"volume": 10.59, "a": 2.909, "c": 17.335}, "minus_measured": {"volume": -0.32, "a": -0.064, "c": 0.235}, "volume_above_measured_percent": -2.9, "magnetic_order": "antiferromagnetic"}, {"method": "vdW-DF2", "program": "VASP 6.6.1", "values": {"volume": 11.81, "a": 3.054, "c": 17.542}, "minus_measured": {"volume": 0.9, "a": 0.081, "c": 0.442}, "volume_above_measured_percent": 8.2, "magnetic_order": "antiferromagnetic"}, {"method": "vdW-DF3-opt2", "program": "VASP 6.6.1", "values": {"volume": 10.73, "a": 2.929, "c": 17.334}, "minus_measured": {"volume": -0.18, "a": -0.044, "c": 0.234}, "volume_above_measured_percent": -1.6, "magnetic_order": "antiferromagnetic"}], "meta-GGAs": [{"method": "LAK", "program": "VASP 6.6.1", "values": {"volume": 11.4, "a": 3.03, "c": 17.208}, "minus_measured": {"volume": 0.49, "a": 0.057, "c": 0.108}, "volume_above_measured_percent": 4.5, "magnetic_order": "ferromagnetic, undecided"}, {"method": "MS2", "program": "VASP 6.6.1", "values": {"volume": 10.79, "a": 2.953, "c": 17.147}, "minus_measured": {"volume": -0.12, "a": -0.02, "c": 0.047}, "volume_above_measured_percent": -1.1, "magnetic_order": "antiferromagnetic"}, {"method": "revTPSS", "program": "VASP 6.6.1", "values": {"volume": 10.73, "a": 2.928, "c": 17.342}, "minus_measured": {"volume": -0.18, "a": -0.045, "c": 0.242}, "volume_above_measured_percent": -1.6, "magnetic_order": "antiferromagnetic"}, {"method": "r²SCAN", "program": "our DFT code", "values": {"volume": 10.82, "a": 2.959, "c": 17.124}, "minus_measured": {"volume": -0.09, "a": -0.014, "c": 0.024}, "volume_above_measured_percent": -0.8, "magnetic_order": "antiferromagnetic", "vCPU_hours": 1.3, "longest_run": "Our DFT code, r²SCAN single point with band energies (16 atoms, 400 k-points, bands at 72 k-points, spin-polarised): 86 s on 16 vCPUs (Intel Xeon)"}, {"method": "r²SCAN", "program": "VASP 6.6.1", "values": {"volume": 10.83, "a": 2.959, "c": 17.136}, "minus_measured": {"volume": -0.08, "a": -0.014, "c": 0.036}, "volume_above_measured_percent": -0.8, "magnetic_order": "antiferromagnetic"}, {"method": "r²SCAN+D3", "program": "our DFT code", "values": {"volume": 10.7, "a": 2.943, "c": 17.115}, "minus_measured": {"volume": -0.21, "a": -0.03, "c": 0.015}, "volume_above_measured_percent": -1.9, "magnetic_order": "antiferromagnetic", "vCPU_hours": 0.96, "longest_run": "Our DFT code, r²SCAN+D3 single point (16 atoms, 400 k-points, spin-polarised): 45 s on 16 vCPUs (AMD EPYC)"}, {"method": "r²SCAN+D4", "program": "our DFT code", "values": {"volume": 10.71, "a": 2.945, "c": 17.109}, "minus_measured": {"volume": -0.2, "a": -0.028, "c": 0.009}, "volume_above_measured_percent": -1.9, "magnetic_order": "antiferromagnetic", "vCPU_hours": 1.3, "longest_run": "Our DFT code, r²SCAN+D4 single point with band energies (16 atoms, 400 k-points, bands at 128 k-points, spin-polarised): 66 s on 16 vCPUs (AMD EPYC)"}, {"method": "r²SCAN+rVV10", "program": "our DFT code", "values": {"volume": 10.7, "a": 2.943, "c": 17.121}, "minus_measured": {"volume": -0.21, "a": -0.03, "c": 0.021}, "volume_above_measured_percent": -1.9, "magnetic_order": "antiferromagnetic", "vCPU_hours": 1.5, "longest_run": "Our DFT code, r²SCAN+rVV10 single point with band energies (16 atoms, 400 k-points, bands at 128 k-points, spin-polarised): 1.9 min on 16 vCPUs (AMD EPYC)"}, {"method": "SCAN", "program": "VASP 6.6.1", "values": {"volume": 10.78, "a": 2.956, "c": 17.089}, "minus_measured": {"volume": -0.13, "a": -0.017, "c": -0.011}, "volume_above_measured_percent": -1.2, "magnetic_order": "antiferromagnetic"}], "functionals with a Hubbard U": [{"method": "PBE+U", "program": "our DFT code", "values": {"volume": 11.37, "a": 3.035, "c": 17.102}, "minus_measured": {"volume": 0.46, "a": 0.062, "c": 0.002}, "volume_above_measured_percent": 4.2, "magnetic_order": "antiferromagnetic", "vCPU_hours": 0.39, "longest_run": "Our DFT code, PBE+U single point (16 atoms, 64 k-points, spin-polarised, light settings): 32 s on 4 vCPUs (Intel Xeon)"}, {"method": "r²SCAN+U", "program": "our DFT code", "values": {"volume": 10.9, "a": 2.972, "c": 17.095}, "minus_measured": {"volume": -0.01, "a": -0.001, "c": -0.005}, "volume_above_measured_percent": -0.1, "magnetic_order": "antiferromagnetic", "vCPU_hours": 0.83, "longest_run": "Our DFT code, r²SCAN+U relaxation (8 atoms, 100 k-points, spin-polarised, 8 steps): 37 s on 16 vCPUs (AMD EPYC)"}, {"method": "r²SCAN+U, at 300 K with vibrations", "program": "Our DFT code; the learned potential PET-OMat", "structure_from": "r²SCAN+U", "calculation": "quasi-harmonic phonons", "magnetic_order_of_its_ground_state": "antiferromagnetic", "notes": ["Learned potentials only chose its wavevectors and screened its stability."], "values": {"volume": 11.0}, "details": {"volume": "and 10.90 without them"}, "minus_measured": {"volume": 0.09}, "vCPU_hours": 19, "longest_run": "Our DFT code, r²SCAN+U single point (32 atoms, 72 k-points, spin-polarised): 3.2 min on 16 vCPUs (Intel Xeon)"}], "hybrid functionals": [{"method": "B3LYP", "program": "our DFT code", "values": {"volume": 11.27, "a": 3.017, "c": 17.16}, "minus_measured": {"volume": 0.36, "a": 0.044, "c": 0.06}, "volume_above_measured_percent": 3.3, "magnetic_order": "antiferromagnetic", "vCPU_hours": 8.1, "longest_run": "Our DFT code, B3LYP relaxation (16 atoms, 64 k-points, spin-polarised, 6 steps): 12 min on 16 vCPUs (AMD EPYC)"}, {"method": "HSE06", "program": "our DFT code", "values": {"volume": 10.93, "a": 2.98, "c": 17.057}, "minus_measured": {"volume": 0.02, "a": 0.007, "c": -0.043}, "volume_above_measured_percent": 0.2, "magnetic_order": "antiferromagnetic", "vCPU_hours": 8.2, "longest_run": "Our DFT code, HSE06 relaxation (16 atoms, 64 k-points, spin-polarised, 5 steps): 9.6 min on 16 vCPUs (AMD EPYC)"}, {"method": "HSE06+D3", "program": "our DFT code", "values": {"volume": 10.65, "a": 2.944, "c": 17.017}, "minus_measured": {"volume": -0.26, "a": -0.029, "c": -0.083}, "volume_above_measured_percent": -2.4, "magnetic_order": "antiferromagnetic", "vCPU_hours": 7.2, "longest_run": "Our DFT code, HSE06+D3 relaxation (16 atoms, 64 k-points, spin-polarised, 4 steps): 7.5 min on 16 vCPUs (AMD EPYC)"}, {"method": "HSEsol", "program": "our DFT code", "values": {"volume": 10.6, "a": 2.945, "c": 16.924}, "minus_measured": {"volume": -0.31, "a": -0.028, "c": -0.176}, "volume_above_measured_percent": -2.9, "magnetic_order": "antiferromagnetic", "vCPU_hours": 8.8, "longest_run": "Our DFT code, HSEsol relaxation (16 atoms, 64 k-points, spin-polarised, 5 steps): 9.8 min on 16 vCPUs (AMD EPYC)"}, {"method": "PBE0", "program": "our DFT code", "values": {"volume": 10.92, "a": 2.979, "c": 17.052}, "minus_measured": {"volume": 0.01, "a": 0.006, "c": -0.048}, "volume_above_measured_percent": 0.2, "magnetic_order": "antiferromagnetic", "vCPU_hours": 8.0, "longest_run": "Our DFT code, PBE0 relaxation (16 atoms, 64 k-points, spin-polarised, 5 steps): 10 min on 16 vCPUs (AMD EPYC)"}, {"method": "r²SCAN0", "program": "our DFT code", "values": {"volume": 10.79, "a": 2.966, "c": 16.996}, "minus_measured": {"volume": -0.12, "a": -0.007, "c": -0.104}, "volume_above_measured_percent": -1.1, "magnetic_order": "antiferromagnetic", "vCPU_hours": 8.1, "longest_run": "Our DFT code, r²SCAN0 relaxation (16 atoms, 64 k-points, spin-polarised, 5 steps): 9.5 min on 16 vCPUs (AMD EPYC)"}, {"method": "r²SCANh", "program": "our DFT code", "values": {"volume": 10.82, "a": 2.964, "c": 17.059}, "minus_measured": {"volume": -0.09, "a": -0.009, "c": -0.041}, "volume_above_measured_percent": -0.8, "magnetic_order": "antiferromagnetic", "vCPU_hours": 7.1, "longest_run": "Our DFT code, r²SCANh relaxation (16 atoms, 64 k-points, spin-polarised, 4 steps): 7.3 min on 16 vCPUs (AMD EPYC)"}]}, "without_a_value": [{"methods": ["OFR2 in VASP"], "why": "Our set-up doesn't run it."}, {"methods": ["r²SCAN-L in VASP"], "why": "Our set-up doesn't run it."}, {"methods": ["AFQMC on the volume"], "why": "Our set-up doesn't run it: As it's set up here, AFQMC walks closed shells at one k-point, so it takes only an insulator without moments, and this crystal isn't one."}]}